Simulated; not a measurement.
{"formula": "CsVO3", "space_group": "Pbcm", "property": "cell", "units": {"volume": "Å³ per atom", "a": "Å", "b": "Å", "c": "Å"}, "notes": ["The measured volume is a single paper's, mostly at room temperature, and other papers' can differ from it by 1 or 2%.", "A calculated cell leaves out zero-point and thermal expansion, unless its method names them.", "The starting structure is a measured one from the Crystallography Open Database, with 20 atoms in the primitive cell.", "The ground states with a U are in PBE+U (U = 2.4 eV on V).", "A method without structure_from relaxed the crystal itself. Its time sums all of its runs on this crystal, with any search of magnetic orders. A method with structure_from starts from that ground state, whose runs its time leaves out, and so does one with relaxed_again_from, which then relaxes the crystal by its own method. Runs on elements and free atoms, which many crystals share, are mostly left out too. Machines differ, so like runs' times can differ severalfold. K-points are counted before symmetry."], "caution": "Some of these results are doubtful; see the notes after them.", "measured": [{"quantity": "volume", "value": 19.11, "conditions": "at an unlisted temperature", "source": "Hawthorne and Calvo, Journal of Solid State Chemistry 22, 157, 1977; COD 1527493"}, {"quantity": "a", "value": 5.393, "conditions": "at an unlisted temperature", "source": "Hawthorne and Calvo, Journal of Solid State Chemistry 22, 157, 1977; COD 1527493"}, {"quantity": "b", "value": 12.249, "conditions": "at an unlisted temperature", "source": "Hawthorne and Calvo, Journal of Solid State Chemistry 22, 157, 1977; COD 1527493"}, {"quantity": "c", "value": 5.786, "conditions": "at an unlisted temperature", "source": "Hawthorne and Calvo, Journal of Solid State Chemistry 22, 157, 1977; COD 1527493"}], "calculated": {"the local density approximation": [{"method": "LDA", "program": "our DFT code", "values": {"volume": 17.57, "a": 5.2, "b": 11.851, "c": 5.701}, "minus_measured": {"volume": -1.54, "a": -0.193, "b": -0.398, "c": -0.085}, "volume_above_measured_percent": -8.1, "vCPU_hours": 0.12, "longest_run": "Our DFT code, LDA relaxation (20 atoms, 24 k-points, 8 steps): 20 s on 4 vCPUs (AMD EPYC)"}], "GGAs": [{"method": "AM05", "program": "VASP 6.6.1", "caution": "Some of these results are doubtful; see the notes after them.", "values": {"volume": 22.72, "a": 5.969, "b": 13.361, "c": 5.698}, "minus_measured": {"volume": 3.61, "a": 0.576, "b": 1.112, "c": -0.088}, "volume_above_measured_percent": 18.9}, {"method": "BLYP", "program": "our DFT code", "caution": "Some of these results are doubtful; see the notes after them.", "values": {"volume": 25.01}, "minus_measured": {"volume": 5.9}, "volume_above_measured_percent": 30.9, "vCPU_hours": 0.15, "longest_run": "Our DFT code, BLYP relaxation (20 atoms, 24 k-points, 12 steps): 44 s on 4 vCPUs (AMD EPYC)"}, {"method": "PBE", "program": "VASP 6.6.1", "caution": "Some of these results are doubtful; see the notes after them.", "values": {"volume": 22.88, "a": 5.95, "b": 13.385, "c": 5.746}, "minus_measured": {"volume": 3.77, "a": 0.557, "b": 1.136, "c": -0.04}, "volume_above_measured_percent": 19.7}, {"method": "PBE", "program": "our DFT code", "caution": "Some of these results are doubtful; see the notes after them.", "values": {"volume": 22.91, "a": 5.952, "b": 13.405, "c": 5.743}, "minus_measured": {"volume": 3.8, "a": 0.559, "b": 1.156, "c": -0.043}, "volume_above_measured_percent": 19.9, "vCPU_hours": 0.24, "longest_run": "Our DFT code, PBE relaxation (20 atoms, 24 k-points, 12 steps): 41 s on 4 vCPUs (AMD EPYC)"}, {"method": "PBEsol", "program": "our DFT code", "values": {"volume": 19.0, "a": 5.416, "b": 12.168, "c": 5.766}, "minus_measured": {"volume": -0.11, "a": 0.023, "b": -0.081, "c": -0.02}, "volume_above_measured_percent": -0.6, "vCPU_hours": 0.12, "longest_run": "Our DFT code, PBEsol relaxation (20 atoms, 24 k-points, 7 steps): 20 s on 4 vCPUs (AMD EPYC)"}, {"method": "PBEsol", "program": "VASP 6.6.1", "values": {"volume": 19.0, "a": 5.416, "b": 12.161, "c": 5.77}, "minus_measured": {"volume": -0.11, "a": 0.023, "b": -0.088, "c": -0.016}, "volume_above_measured_percent": -0.6}, {"method": "revPBE", "program": "our DFT code", "caution": "Some of these results are doubtful; see the notes after them.", "values": {"volume": 26.69}, "minus_measured": {"volume": 7.58}, "volume_above_measured_percent": 39.7, "vCPU_hours": 0.18, "longest_run": "Our DFT code, revPBE relaxation (20 atoms, 24 k-points, 18 steps): 64 s on 4 vCPUs (AMD EPYC)"}, {"method": "RPBE", "program": "our DFT code", "caution": "Some of these results are doubtful; see the notes after them.", "values": {"volume": 27.0}, "minus_measured": {"volume": 7.89}, "volume_above_measured_percent": 41.3, "vCPU_hours": 0.19, "longest_run": "Our DFT code, RPBE relaxation (20 atoms, 24 k-points, 16 steps): 61 s on 4 vCPUs (AMD EPYC)"}], "GGAs with dispersion forces": [{"method": "BEEF-vdW", "program": "VASP 6.6.1", "values": {"volume": 21.53, "a": 5.74, "b": 12.775, "c": 5.871}, "minus_measured": {"volume": 2.42, "a": 0.347, "b": 0.526, "c": 0.085}, "volume_above_measured_percent": 12.6}, {"method": "optB86b-vdW", "program": "VASP 6.6.1", "values": {"volume": 19.0, "a": 5.398, "b": 12.143, "c": 5.797}, "minus_measured": {"volume": -0.11, "a": 0.005, "b": -0.106, "c": 0.011}, "volume_above_measured_percent": -0.6}, {"method": "optB88-vdW", "program": "VASP 6.6.1", "values": {"volume": 19.11, "a": 5.417, "b": 12.151, "c": 5.807}, "minus_measured": {"volume": 0.0, "a": 0.024, "b": -0.098, "c": 0.021}, "volume_above_measured_percent": 0.0}, {"method": "PBE+D3", "program": "our DFT code", "values": {"volume": 19.5, "a": 5.492, "b": 12.226, "c": 5.81}, "minus_measured": {"volume": 0.39, "a": 0.099, "b": -0.023, "c": 0.024}, "volume_above_measured_percent": 2.1, "vCPU_hours": 0.12, "longest_run": "Our DFT code, PBE+D3 relaxation (20 atoms, 24 k-points, 7 steps): 19 s on 4 vCPUs (AMD EPYC)"}, {"method": "rev-vdW-DF2", "program": "VASP 6.6.1", "values": {"volume": 19.17, "a": 5.429, "b": 12.173, "c": 5.802}, "minus_measured": {"volume": 0.06, "a": 0.036, "b": -0.076, "c": 0.016}, "volume_above_measured_percent": 0.3}, {"method": "revPBE+D3", "program": "our DFT code", "values": {"volume": 20.09, "a": 5.573, "b": 12.349, "c": 5.838}, "minus_measured": {"volume": 0.98, "a": 0.18, "b": 0.1, "c": 0.052}, "volume_above_measured_percent": 5.1, "vCPU_hours": 0.23, "longest_run": "Our DFT code, revPBE+D3 single point with band energies (20 atoms, 24 k-points, bands at 58 k-points): 30 s on 16 vCPUs (Intel Xeon)"}, {"method": "rVV10", "program": "VASP 6.6.1", "values": {"volume": 19.1, "a": 5.408, "b": 12.131, "c": 5.824}, "minus_measured": {"volume": -0.01, "a": 0.015, "b": -0.118, "c": 0.038}, "volume_above_measured_percent": 0.0}, {"method": "vdW-DF-cx", "program": "VASP 6.6.1", "values": {"volume": 19.0, "a": 5.402, "b": 12.147, "c": 5.792}, "minus_measured": {"volume": -0.11, "a": 0.009, "b": -0.102, "c": 0.006}, "volume_above_measured_percent": -0.6}, {"method": "vdW-DF2", "program": "VASP 6.6.1", "values": {"volume": 20.54, "a": 5.618, "b": 12.423, "c": 5.887}, "minus_measured": {"volume": 1.43, "a": 0.225, "b": 0.174, "c": 0.101}, "volume_above_measured_percent": 7.5}, {"method": "vdW-DF3-opt2", "program": "VASP 6.6.1", "values": {"volume": 18.89, "a": 5.388, "b": 12.116, "c": 5.787}, "minus_measured": {"volume": -0.22, "a": -0.005, "b": -0.133, "c": 0.001}, "volume_above_measured_percent": -1.2}], "meta-GGAs": [{"method": "LAK", "program": "VASP 6.6.1", "values": {"volume": 19.3, "a": 5.453, "b": 12.23, "c": 5.788}, "minus_measured": {"volume": 0.19, "a": 0.06, "b": -0.019, "c": 0.002}, "volume_above_measured_percent": 1.0}, {"method": "MS2", "program": "VASP 6.6.1", "values": {"volume": 19.64, "a": 5.5, "b": 12.356, "c": 5.781}, "minus_measured": {"volume": 0.53, "a": 0.107, "b": 0.107, "c": -0.005}, "volume_above_measured_percent": 2.8}, {"method": "revTPSS", "program": "VASP 6.6.1", "values": {"volume": 20.22, "a": 5.556, "b": 12.513, "c": 5.817}, "minus_measured": {"volume": 1.11, "a": 0.163, "b": 0.264, "c": 0.031}, "volume_above_measured_percent": 5.8}, {"method": "r²SCAN", "program": "our DFT code", "values": {"volume": 19.42, "a": 5.458, "b": 12.305, "c": 5.783}, "minus_measured": {"volume": 0.31, "a": 0.065, "b": 0.056, "c": -0.003}, "volume_above_measured_percent": 1.6, "vCPU_hours": 0.13, "longest_run": "Our DFT code, r²SCAN single point (20 atoms, 100 k-points): 21 s on 4 vCPUs (AMD EPYC)"}, {"method": "r²SCAN", "program": "VASP 6.6.1", "values": {"volume": 19.41, "a": 5.462, "b": 12.293, "c": 5.782}, "minus_measured": {"volume": 0.3, "a": 0.069, "b": 0.044, "c": -0.004}, "volume_above_measured_percent": 1.6}, {"method": "r²SCAN", "program": "ABINIT 10.8.3", "values": {"volume": 19.59, "a": 5.48, "b": 12.338, "c": 5.795}, "minus_measured": {"volume": 0.48, "a": 0.087, "b": 0.089, "c": 0.009}, "volume_above_measured_percent": 2.5}, {"method": "r²SCAN+D3", "program": "our DFT code", "values": {"volume": 18.93, "a": 5.384, "b": 12.188, "c": 5.769}, "minus_measured": {"volume": -0.18, "a": -0.009, "b": -0.061, "c": -0.017}, "volume_above_measured_percent": -1.0, "vCPU_hours": 0.17, "longest_run": "Our DFT code, r²SCAN+D3 single point (20 atoms, 24 k-points, spin-polarised): 20 s on 4 vCPUs (AMD EPYC)"}, {"method": "r²SCAN+D4", "program": "our DFT code", "values": {"volume": 19.1, "a": 5.418, "b": 12.214, "c": 5.772}, "minus_measured": {"volume": -0.01, "a": 0.025, "b": -0.035, "c": -0.014}, "volume_above_measured_percent": -0.1, "vCPU_hours": 0.13, "longest_run": "Our DFT code, r²SCAN+D4 single point (20 atoms, 24 k-points, spin-polarised): 20 s on 4 vCPUs (AMD EPYC)"}, {"method": "r²SCAN+rVV10", "program": "our DFT code", "values": {"volume": 18.65, "a": 5.331, "b": 12.137, "c": 5.764}, "minus_measured": {"volume": -0.46, "a": -0.062, "b": -0.112, "c": -0.022}, "volume_above_measured_percent": -2.4, "vCPU_hours": 0.25, "longest_run": "Our DFT code, r²SCAN+rVV10 single point (20 atoms, 24 k-points, spin-polarised): 20 s on 4 vCPUs (AMD EPYC)"}, {"method": "SCAN", "program": "VASP 6.6.1", "values": {"volume": 19.15, "a": 5.427, "b": 12.231, "c": 5.771}, "minus_measured": {"volume": 0.04, "a": 0.034, "b": -0.018, "c": -0.015}, "volume_above_measured_percent": 0.2}], "functionals with a Hubbard U": [{"method": "PBE+U", "program": "our DFT code", "caution": "Some of these results are doubtful; see the notes after them.", "values": {"volume": 22.96, "a": 5.962, "b": 13.416, "c": 5.741}, "minus_measured": {"volume": 3.85, "a": 0.569, "b": 1.167, "c": -0.045}, "volume_above_measured_percent": 20.1, "vCPU_hours": 0.25, "longest_run": "Our DFT code, PBE+U relaxation (20 atoms, 24 k-points, 12 steps): 45 s on 4 vCPUs (AMD EPYC)"}], "hybrid functionals": [{"method": "B3LYP", "program": "our DFT code", "caution": "Some of these results are doubtful; see the notes after them.", "values": {"volume": 23.66, "a": 6.051, "b": 13.713, "c": 5.704}, "minus_measured": {"volume": 4.55, "a": 0.658, "b": 1.464, "c": -0.082}, "volume_above_measured_percent": 23.8, "vCPU_hours": 0.6, "longest_run": "Our DFT code, B3LYP relaxation (20 atoms, 8 k-points, 11 steps): 50 s on 16 vCPUs (AMD EPYC)"}, {"method": "HSE06", "program": "our DFT code", "caution": "Some of these results are doubtful; see the notes after them.", "values": {"volume": 22.14, "a": 5.877, "b": 13.247, "c": 5.688}, "minus_measured": {"volume": 3.03, "a": 0.484, "b": 0.998, "c": -0.098}, "volume_above_measured_percent": 15.9, "vCPU_hours": 0.78, "longest_run": "Our DFT code, HSE06 relaxation (20 atoms, 8 k-points, 11 steps): 58 s on 16 vCPUs (Intel Xeon)"}, {"method": "HSE06+D3", "program": "our DFT code", "values": {"volume": 18.59, "a": 5.381, "b": 12.042, "c": 5.74}, "minus_measured": {"volume": -0.52, "a": -0.012, "b": -0.207, "c": -0.046}, "volume_above_measured_percent": -2.7, "vCPU_hours": 0.62, "longest_run": "Our DFT code, HSE06 single point with band energies (20 atoms, 18 k-points, bands at 5 k-points): 32 s on 16 vCPUs (Intel Xeon)"}, {"method": "HSEsol", "program": "our DFT code", "values": {"volume": 18.88, "a": 5.422, "b": 12.164, "c": 5.727}, "minus_measured": {"volume": -0.23, "a": 0.029, "b": -0.085, "c": -0.059}, "volume_above_measured_percent": -1.2, "vCPU_hours": 1.3, "longest_run": "Our DFT code, HSEsol relaxation (20 atoms, 8 k-points, 6 steps): 2.7 min on 16 vCPUs (Intel Xeon)"}, {"method": "PBE0", "program": "our DFT code", "caution": "Some of these results are doubtful; see the notes after them.", "values": {"volume": 22.05, "a": 5.866, "b": 13.211, "c": 5.691}, "minus_measured": {"volume": 2.94, "a": 0.473, "b": 0.962, "c": -0.095}, "volume_above_measured_percent": 15.4, "vCPU_hours": 0.93, "longest_run": "Our DFT code, PBE0 relaxation (20 atoms, 8 k-points, 11 steps): 99 s on 16 vCPUs (Intel Xeon)"}, {"method": "r²SCAN0", "program": "our DFT code", "values": {"volume": 19.23, "a": 5.457, "b": 12.277, "c": 5.742}, "minus_measured": {"volume": 0.12, "a": 0.064, "b": 0.028, "c": -0.044}, "volume_above_measured_percent": 0.6, "vCPU_hours": 0.61, "longest_run": "Our DFT code, r²SCAN0 relaxation (20 atoms, 8 k-points, 6 steps): 61 s on 16 vCPUs (AMD EPYC)"}, {"method": "r²SCANh", "program": "our DFT code", "values": {"volume": 19.33, "a": 5.455, "b": 12.291, "c": 5.767}, "minus_measured": {"volume": 0.22, "a": 0.062, "b": 0.042, "c": -0.019}, "volume_above_measured_percent": 1.1, "vCPU_hours": 0.37, "longest_run": "Our DFT code, r²SCANh single point with band energies (20 atoms, 18 k-points, bands at 2 k-points): 25 s on 16 vCPUs (AMD EPYC)"}]}, "without_a_value": [{"methods": ["r²SCAN-L in VASP"], "why": "Our set-up doesn't run it."}, {"methods": ["OFR2 in VASP"], "why": "Our set-up doesn't run it."}], "notes_on_the_results": {"notes_on_several_methods": [{"methods": ["AM05", "BLYP", "PBE", "revPBE", "RPBE", "PBE+U", "B3LYP", "HSE06", "PBE0"], "note": "Its relaxation moved far from the starting structure, so its bonding may differ from the real crystal's."}]}}